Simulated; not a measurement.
{"formula": "LiAlSi2O6", "space_group": "C2/c", "property": "cell", "units": {"volume": "Å³ per atom", "a": "Å", "b": "Å", "c": "Å", "β": "degrees"}, "notes": ["The measured volume is a single paper's, mostly at room temperature, and other papers' can differ from it by 1 or 2%.", "A calculated cell leaves out zero-point and thermal expansion, unless its method names them.", "The starting structure is a measured one from the Crystallography Open Database, with 20 atoms in the primitive cell.", "The measured cell has been carried to the calculated one's setting, which needn't be its paper's.", "A method without structure_from relaxed the crystal itself. Its time sums all of its runs on this crystal, with any search of magnetic orders. A method with structure_from starts from that ground state, whose runs its time leaves out, and so does one with relaxed_again_from, which then relaxes the crystal by its own method. Runs on elements and free atoms, which many crystals share, are mostly left out too. Machines differ, so like runs' times can differ severalfold. K-points are counted before symmetry."], "measured": [{"quantity": "volume", "value": 9.73, "conditions": "at 293 K", "source": "Acta Crystallographica B, 1999; COD 2003129"}, {"quantity": "a", "value": 9.462, "conditions": "at 293 K", "source": "Acta Crystallographica B, 1999; COD 2003129"}, {"quantity": "b", "value": 8.392, "conditions": "at 293 K", "source": "Acta Crystallographica B, 1999; COD 2003129"}, {"quantity": "c", "value": 5.221, "conditions": "at 293 K", "source": "Acta Crystallographica B, 1999; COD 2003129"}, {"quantity": "β", "value": 110.18, "conditions": "at 293 K", "source": "Acta Crystallographica B, 1999; COD 2003129"}], "calculated": {"the local density approximation": [{"method": "LDA", "program": "our DFT code", "values": {"volume": 9.5, "a": 9.436, "b": 8.299, "c": 5.18, "β": 110.54}, "minus_measured": {"volume": -0.23, "a": -0.026, "b": -0.093, "c": -0.041, "β": 0.36}, "volume_above_measured_percent": -2.4, "vCPU_hours": 0.1, "longest_run": "Our DFT code, LDA relaxation (20 atoms, 48 k-points, 11 steps): 43 s on 4 vCPUs (Intel Xeon)"}], "GGAs": [{"method": "AM05", "program": "VASP 6.6.1", "values": {"volume": 9.88, "a": 9.568, "b": 8.419, "c": 5.242, "β": 110.58}, "minus_measured": {"volume": 0.15, "a": 0.106, "b": 0.027, "c": 0.021, "β": 0.4}, "volume_above_measured_percent": 1.6}, {"method": "BLYP", "program": "our DFT code", "values": {"volume": 10.27, "a": 9.719, "b": 8.54, "c": 5.305, "β": 111.09}, "minus_measured": {"volume": 0.54, "a": 0.257, "b": 0.148, "c": 0.084, "β": 0.91}, "volume_above_measured_percent": 5.6, "vCPU_hours": 0.11, "longest_run": "Our DFT code, BLYP relaxation (20 atoms, 48 k-points, 11 steps): 48 s on 4 vCPUs (Intel Xeon)"}, {"method": "PBE", "program": "our DFT code", "values": {"volume": 10.07, "a": 9.633, "b": 8.473, "c": 5.274, "β": 110.7}, "minus_measured": {"volume": 0.34, "a": 0.171, "b": 0.081, "c": 0.053, "β": 0.52}, "volume_above_measured_percent": 3.5, "vCPU_hours": 0.12, "longest_run": "Our DFT code, PBE relaxation (20 atoms, 48 k-points, 9 steps): 37 s on 4 vCPUs (Intel Xeon)"}, {"method": "PBEsol", "program": "our DFT code", "values": {"volume": 9.8, "a": 9.527, "b": 8.394, "c": 5.231, "β": 110.45}, "minus_measured": {"volume": 0.07, "a": 0.065, "b": 0.002, "c": 0.01, "β": 0.27}, "volume_above_measured_percent": 0.7, "vCPU_hours": 0.091, "longest_run": "Our DFT code, PBEsol relaxation (20 atoms, 48 k-points, 8 steps): 34 s on 4 vCPUs (Intel Xeon)"}, {"method": "revPBE", "program": "our DFT code", "values": {"volume": 10.29, "a": 9.708, "b": 8.544, "c": 5.307, "β": 110.77}, "minus_measured": {"volume": 0.56, "a": 0.246, "b": 0.152, "c": 0.086, "β": 0.59}, "volume_above_measured_percent": 5.8, "vCPU_hours": 0.11, "longest_run": "Our DFT code, revPBE relaxation (20 atoms, 48 k-points, 8 steps): 36 s on 4 vCPUs (Intel Xeon)"}, {"method": "RPBE", "program": "our DFT code", "values": {"volume": 10.36, "a": 9.741, "b": 8.562, "c": 5.316, "β": 110.89}, "minus_measured": {"volume": 0.63, "a": 0.279, "b": 0.17, "c": 0.095, "β": 0.71}, "volume_above_measured_percent": 6.5, "vCPU_hours": 0.1, "longest_run": "Our DFT code, RPBE relaxation (20 atoms, 48 k-points, 9 steps): 42 s on 4 vCPUs (Intel Xeon)"}], "GGAs with dispersion forces": [{"method": "BEEF-vdW", "program": "VASP 6.6.1", "values": {"volume": 10.06, "a": 9.647, "b": 8.465, "c": 5.272, "β": 110.81}, "minus_measured": {"volume": 0.33, "a": 0.185, "b": 0.073, "c": 0.051, "β": 0.63}, "volume_above_measured_percent": 3.4}, {"method": "optB86b-vdW", "program": "VASP 6.6.1", "values": {"volume": 9.88, "a": 9.552, "b": 8.412, "c": 5.248, "β": 110.37}, "minus_measured": {"volume": 0.15, "a": 0.09, "b": 0.02, "c": 0.027, "β": 0.19}, "volume_above_measured_percent": 1.6}, {"method": "optB88-vdW", "program": "VASP 6.6.1", "values": {"volume": 9.92, "a": 9.566, "b": 8.422, "c": 5.255, "β": 110.47}, "minus_measured": {"volume": 0.19, "a": 0.104, "b": 0.03, "c": 0.034, "β": 0.29}, "volume_above_measured_percent": 1.9}, {"method": "PBE+D3", "program": "our DFT code", "values": {"volume": 9.83, "a": 9.544, "b": 8.394, "c": 5.237, "β": 110.49}, "minus_measured": {"volume": 0.1, "a": 0.082, "b": 0.002, "c": 0.016, "β": 0.31}, "volume_above_measured_percent": 1.0, "vCPU_hours": 0.11, "longest_run": "Our DFT code, PBE+D3 relaxation (20 atoms, 48 k-points, 10 steps): 42 s on 4 vCPUs (Intel Xeon)"}, {"method": "rev-vdW-DF2", "program": "VASP 6.6.1", "values": {"volume": 9.9, "a": 9.561, "b": 8.415, "c": 5.251, "β": 110.44}, "minus_measured": {"volume": 0.17, "a": 0.099, "b": 0.023, "c": 0.03, "β": 0.26}, "volume_above_measured_percent": 1.7}, {"method": "revPBE+D3", "program": "our DFT code", "values": {"volume": 9.79, "a": 9.515, "b": 8.38, "c": 5.234, "β": 110.25}, "minus_measured": {"volume": 0.06, "a": 0.053, "b": -0.012, "c": 0.013, "β": 0.07}, "volume_above_measured_percent": 0.6, "vCPU_hours": 0.096, "longest_run": "Our DFT code, revPBE+D3 relaxation (20 atoms, 48 k-points, 9 steps): 34 s on 4 vCPUs (Intel Xeon)"}, {"method": "rVV10", "program": "VASP 6.6.1", "values": {"volume": 10.03, "a": 9.602, "b": 8.459, "c": 5.277, "β": 110.52}, "minus_measured": {"volume": 0.3, "a": 0.14, "b": 0.067, "c": 0.056, "β": 0.34}, "volume_above_measured_percent": 3.2}, {"method": "vdW-DF-cx", "program": "VASP 6.6.1", "values": {"volume": 9.85, "a": 9.531, "b": 8.406, "c": 5.242, "β": 110.23}, "minus_measured": {"volume": 0.12, "a": 0.069, "b": 0.014, "c": 0.021, "β": 0.05}, "volume_above_measured_percent": 1.3}, {"method": "vdW-DF2", "program": "VASP 6.6.1", "values": {"volume": 10.29, "a": 9.704, "b": 8.532, "c": 5.318, "β": 110.78}, "minus_measured": {"volume": 0.56, "a": 0.242, "b": 0.14, "c": 0.097, "β": 0.6}, "volume_above_measured_percent": 5.8}, {"method": "vdW-DF3-opt2", "program": "VASP 6.6.1", "values": {"volume": 9.85, "a": 9.548, "b": 8.4, "c": 5.244, "β": 110.45}, "minus_measured": {"volume": 0.12, "a": 0.086, "b": 0.008, "c": 0.023, "β": 0.27}, "volume_above_measured_percent": 1.3}], "meta-GGAs": [{"method": "LAK", "program": "VASP 6.6.1", "values": {"volume": 9.8, "a": 9.505, "b": 8.413, "c": 5.229, "β": 110.43}, "minus_measured": {"volume": 0.07, "a": 0.043, "b": 0.021, "c": 0.008, "β": 0.25}, "volume_above_measured_percent": 0.7}, {"method": "MS2", "program": "VASP 6.6.1", "values": {"volume": 9.7, "a": 9.493, "b": 8.364, "c": 5.213, "β": 110.42}, "minus_measured": {"volume": -0.03, "a": 0.031, "b": -0.028, "c": -0.008, "β": 0.24}, "volume_above_measured_percent": -0.3}, {"method": "r²SCAN", "program": "our DFT code", "values": {"volume": 9.74, "a": 9.495, "b": 8.387, "c": 5.221, "β": 110.42}, "minus_measured": {"volume": 0.01, "a": 0.033, "b": -0.005, "c": 0.0, "β": 0.24}, "volume_above_measured_percent": 0.1, "vCPU_hours": 0.13, "longest_run": "Our DFT code, r²SCAN single point (20 atoms, 48 k-points, spin-polarised): 24 s on 4 vCPUs (Intel Xeon)"}, {"method": "r²SCAN", "program": "VASP 6.6.1", "values": {"volume": 9.73, "a": 9.487, "b": 8.386, "c": 5.219, "β": 110.35}, "minus_measured": {"volume": 0.0, "a": 0.025, "b": -0.006, "c": -0.002, "β": 0.17}, "volume_above_measured_percent": 0.0}, {"method": "r²SCAN+D3", "program": "our DFT code", "values": {"volume": 9.64, "a": 9.459, "b": 8.355, "c": 5.205, "β": 110.37}, "minus_measured": {"volume": -0.09, "a": -0.003, "b": -0.037, "c": -0.016, "β": 0.19}, "volume_above_measured_percent": -0.9, "vCPU_hours": 0.14, "longest_run": "Our DFT code, r²SCAN+D3 single point (20 atoms, 48 k-points, spin-polarised): 27 s on 4 vCPUs (Intel Xeon)"}, {"method": "r²SCAN+D4", "program": "our DFT code", "values": {"volume": 9.66, "a": 9.467, "b": 8.362, "c": 5.209, "β": 110.37}, "minus_measured": {"volume": -0.07, "a": 0.005, "b": -0.03, "c": -0.012, "β": 0.19}, "volume_above_measured_percent": -0.7, "vCPU_hours": 0.13, "longest_run": "Our DFT code, r²SCAN+D4 single point (20 atoms, 48 k-points, spin-polarised): 29 s on 4 vCPUs (Intel Xeon)"}, {"method": "r²SCAN+rVV10", "program": "our DFT code", "values": {"volume": 9.67, "a": 9.463, "b": 8.362, "c": 5.21, "β": 110.32}, "minus_measured": {"volume": -0.06, "a": 0.001, "b": -0.03, "c": -0.011, "β": 0.14}, "volume_above_measured_percent": -0.6, "vCPU_hours": 0.35, "longest_run": "Our DFT code, r²SCAN+rVV10 relaxation (20 atoms, 48 k-points, 9 steps): 34 s on 16 vCPUs (AMD EPYC)"}, {"method": "SCAN", "program": "VASP 6.6.1", "values": {"volume": 9.68, "a": 9.476, "b": 8.366, "c": 5.209, "β": 110.41}, "minus_measured": {"volume": -0.05, "a": 0.014, "b": -0.026, "c": -0.012, "β": 0.23}, "volume_above_measured_percent": -0.5}], "hybrid functionals": [{"method": "B3LYP", "program": "our DFT code", "values": {"volume": 9.94, "a": 9.596, "b": 8.445, "c": 5.252, "β": 110.89}, "minus_measured": {"volume": 0.21, "a": 0.134, "b": 0.053, "c": 0.031, "β": 0.71}, "volume_above_measured_percent": 2.2, "vCPU_hours": 0.91, "longest_run": "Our DFT code, B3LYP relaxation (20 atoms, 18 k-points, 8 steps): 2.4 min on 16 vCPUs (Intel Xeon)"}, {"method": "HSE06", "program": "our DFT code", "values": {"volume": 9.76, "a": 9.515, "b": 8.385, "c": 5.223, "β": 110.54}, "minus_measured": {"volume": 0.03, "a": 0.053, "b": -0.007, "c": 0.002, "β": 0.36}, "volume_above_measured_percent": 0.3, "vCPU_hours": 0.65, "longest_run": "Our DFT code, HSE06 relaxation (20 atoms, 18 k-points, 5 steps): 66 s on 16 vCPUs (AMD EPYC)"}, {"method": "HSE06+D3", "program": "our DFT code", "values": {"volume": 9.52, "a": 9.438, "b": 8.309, "c": 5.186, "β": 110.47}, "minus_measured": {"volume": -0.21, "a": -0.024, "b": -0.083, "c": -0.035, "β": 0.29}, "volume_above_measured_percent": -2.1, "vCPU_hours": 0.98, "longest_run": "Our DFT code, HSE06+D3 relaxation (20 atoms, 18 k-points, 9 steps): 1.9 min on 16 vCPUs (AMD EPYC)"}, {"method": "HSEsol", "program": "our DFT code", "values": {"volume": 9.57, "a": 9.444, "b": 8.335, "c": 5.192, "β": 110.43}, "minus_measured": {"volume": -0.16, "a": -0.018, "b": -0.057, "c": -0.029, "β": 0.25}, "volume_above_measured_percent": -1.6, "vCPU_hours": 0.65, "longest_run": "Our DFT code, HSEsol relaxation (20 atoms, 18 k-points, 5 steps): 86 s on 16 vCPUs (Intel Xeon)"}, {"method": "PBE0", "program": "our DFT code", "values": {"volume": 9.75, "a": 9.51, "b": 8.383, "c": 5.222, "β": 110.52}, "minus_measured": {"volume": 0.02, "a": 0.048, "b": -0.009, "c": 0.001, "β": 0.34}, "volume_above_measured_percent": 0.2, "vCPU_hours": 0.73, "longest_run": "Our DFT code, PBE0 relaxation (20 atoms, 18 k-points, 5 steps): 97 s on 16 vCPUs (Intel Xeon)"}, {"method": "r²SCAN0", "program": "our DFT code", "values": {"volume": 9.57, "a": 9.439, "b": 8.336, "c": 5.192, "β": 110.42}, "minus_measured": {"volume": -0.16, "a": -0.023, "b": -0.056, "c": -0.029, "β": 0.24}, "volume_above_measured_percent": -1.6, "vCPU_hours": 1.1, "longest_run": "Our DFT code, r²SCAN0 relaxation (20 atoms, 18 k-points, 6 steps): 3.2 min on 16 vCPUs (AMD EPYC)"}, {"method": "r²SCANh", "program": "our DFT code", "values": {"volume": 9.67, "a": 9.472, "b": 8.365, "c": 5.208, "β": 110.41}, "minus_measured": {"volume": -0.06, "a": 0.01, "b": -0.027, "c": -0.013, "β": 0.23}, "volume_above_measured_percent": -0.6, "vCPU_hours": 0.59, "longest_run": "Our DFT code, r²SCANh relaxation (20 atoms, 18 k-points, 4 steps): 66 s on 16 vCPUs (Intel Xeon)"}]}, "without_a_value": [{"methods": ["revTPSS in VASP"], "why": "Our set-up doesn't run it."}, {"methods": ["OFR2 in VASP"], "why": "Our set-up doesn't run it."}]}